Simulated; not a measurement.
{"formula": "KF", "space_group": "Fm-3m", "property": "thermal conductivity of the lattice", "units": {"thermal conductivity of the lattice": "W/(m K)"}, "notes": ["Defects scatter too, so a real sample's value tends to lie below a perfect crystal's.", "The starting structure is a measured one from the Crystallography Open Database, with 2 atoms in the primitive cell.", "A method without structure_from relaxed the crystal itself. Its time sums all of its runs on this crystal, with any search of magnetic orders. A method with structure_from starts from that ground state, whose runs its time leaves out, and so does one with relaxed_again_from, which then relaxes the crystal by its own method. Runs on elements and free atoms, which many crystals share, are mostly left out too. Machines differ, so like runs' times can differ severalfold. K-points are counted before symmetry."], "measured": [{"quantity": "thermal conductivity of the lattice", "value": 7.1, "conditions": "at room temperature", "source": "quoted by Abou Haibeh and Huberman, arXiv:2311.05107, 2023"}], "calculated": {"other methods": [{"method": "Slack's formula on r²SCAN's elastic constants, at 300 K", "program": "dft", "structure_from": "r²SCAN", "calculation": "Christoffel's equation for sound", "notes": ["This is Slack's formula, with a Grüneisen parameter that is only guessed from Poisson's ratio. No scattering of phonons was calculated, and it is often over twofold off."], "values": {"thermal conductivity of the lattice": 6.34}, "minus_measured": {"thermal conductivity of the lattice": -0.76}, "vCPU_hours": 0.0056, "longest_run": "r²SCAN relaxation in a fixed cell for the elastic constants (2 atoms, 8×8×8 k-mesh, 1 step): 3 s on 4 vCPUs (Intel Xeon)"}]}}